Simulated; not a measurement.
{"formula": "RbCl", "space_group": "Fm-3m", "property": "formation and cohesive energy", "units": {"formation energy": "eV per atom", "cohesive energy": "eV per atom"}, "notes": ["A measured enthalpy of formation is usually for about 298 K, and from the elements in their standard states. It includes zero-point motion and the heat that the compound and its elements take up from 0 K, which a calculated formation energy leaves out.", "The starting structure is a measured one from the Crystallography Open Database, with 2 atoms in the primitive cell.", "A method without structure_from relaxed the crystal itself. Its time sums all of its runs on this crystal, with any search of magnetic orders. A method with structure_from starts from that ground state, whose runs its time leaves out, and so does one with relaxed_again_from, which then relaxes the crystal by its own method. Runs on elements and free atoms, which many crystals share, are mostly left out too. Machines differ, so like runs' times can differ severalfold. K-points are counted before symmetry."], "measured": [{"quantity": "enthalpy of formation", "value": -2.26, "conditions": "at 298 K, taken here to be of the form with space group Fm-3m", "source": "quoted by Stevanović et al., Physical Review B, 2012"}, {"quantity": "cohesive energy", "value": 3.31, "conditions": "as an enthalpy, which we made from the first enthalpy of formation above and the elements' measured enthalpies of atomisation at 298 K", "source": "for the elements, Cox et al., CODATA Key Values for Thermodynamics, 1989", "remark": "Vibrations, and the free atoms' spin–orbit coupling, usually put such a value below the cohesive energy that is calculated without them, most of all with light or with heavy elements."}], "calculated": {"the local density approximation": [{"method": "LDA", "program": "our DFT code", "notes": ["Its PAW files were made for PBE, and in tests two programs' LDA formation energies typically differed by 0.01 eV per atom, and by 0.02 in oxides."], "values": {"formation energy": -2.118}, "minus_measured": {"formation energy": 0.142}, "vCPU_hours": 0.0089, "longest_run": "Our DFT code, LDA single point (2 atoms, 5×5×5 k-mesh, spin-polarised): 2 s on 4 vCPUs (Intel Xeon)"}], "GGAs": [{"method": "BLYP", "program": "our DFT code", "values": {"formation energy": -2.055}, "minus_measured": {"formation energy": 0.205}, "vCPU_hours": 0.012, "longest_run": "Our DFT code, BLYP relaxation (2 atoms, 5×5×5 k-mesh, 6 steps): 3 s on 4 vCPUs (Intel Xeon)"}, {"method": "PBE", "program": "VASP 6.6.1", "values": {"formation energy": -1.977}, "minus_measured": {"formation energy": 0.283}}, {"method": "PBE", "program": "our DFT code", "values": {"formation energy": -1.986}, "minus_measured": {"formation energy": 0.274}, "vCPU_hours": 0.0067, "longest_run": "Our DFT code, PBE relaxation (2 atoms, 5×5×5 k-mesh, 5 steps): 2 s on 4 vCPUs (Intel Xeon)"}, {"method": "PBEsol", "program": "our DFT code", "values": {"formation energy": -1.989}, "minus_measured": {"formation energy": 0.271}, "vCPU_hours": 0.016, "longest_run": "Our DFT code, PBEsol single point (2 atoms, 5×5×5 k-mesh, spin-polarised): 7 s on 4 vCPUs (Intel Xeon)"}, {"method": "PBEsol", "program": "VASP 6.6.1", "values": {"formation energy": -1.981}, "minus_measured": {"formation energy": 0.279}}, {"method": "revPBE", "program": "our DFT code", "values": {"formation energy": -1.931}, "minus_measured": {"formation energy": 0.329}, "vCPU_hours": 0.01, "longest_run": "Our DFT code, revPBE relaxation (2 atoms, 5×5×5 k-mesh, 6 steps): 3 s on 4 vCPUs (Intel Xeon)"}, {"method": "RPBE", "program": "our DFT code", "values": {"formation energy": -1.943}, "minus_measured": {"formation energy": 0.317}, "vCPU_hours": 0.0089, "longest_run": "Our DFT code, RPBE relaxation (2 atoms, 5×5×5 k-mesh, 5 steps): 2 s on 4 vCPUs (Intel Xeon)"}], "GGAs with dispersion forces": [{"method": "BEEF-vdW", "program": "VASP 6.6.1", "values": {"formation energy": -2.13}, "minus_measured": {"formation energy": 0.13}}, {"method": "optB86b-vdW", "program": "VASP 6.6.1", "values": {"formation energy": -2.154}, "minus_measured": {"formation energy": 0.106}}, {"method": "optB88-vdW", "program": "VASP 6.6.1", "values": {"formation energy": -2.208}, "minus_measured": {"formation energy": 0.052}}, {"method": "PBE+D3", "program": "our DFT code", "values": {"formation energy": -2.103}, "minus_measured": {"formation energy": 0.157}, "vCPU_hours": 0.0078, "longest_run": "Our DFT code, PBE+D3 relaxation (2 atoms, 5×5×5 k-mesh, 4 steps): 2 s on 4 vCPUs (AMD EPYC)"}, {"method": "rev-vdW-DF2", "program": "VASP 6.6.1", "values": {"formation energy": -2.115}, "minus_measured": {"formation energy": 0.145}}, {"method": "revPBE+D3", "program": "our DFT code", "values": {"formation energy": -2.128}, "minus_measured": {"formation energy": 0.132}, "vCPU_hours": 0.011, "longest_run": "Our DFT code, revPBE+D3 single point with band energies (2 atoms, 5×5×5 k-mesh, bands at 47 k-points): 3 s on 4 vCPUs (Intel Xeon)"}, {"method": "rVV10", "program": "VASP 6.6.1", "values": {"formation energy": -2.14}, "minus_measured": {"formation energy": 0.12}}, {"method": "vdW-DF-cx", "program": "VASP 6.6.1", "values": {"formation energy": -2.108}, "minus_measured": {"formation energy": 0.152}}, {"method": "vdW-DF2", "program": "VASP 6.6.1", "values": {"formation energy": -2.244}, "minus_measured": {"formation energy": 0.016}}, {"method": "vdW-DF3-opt2", "program": "VASP 6.6.1", "values": {"formation energy": -2.131}, "minus_measured": {"formation energy": 0.129}}], "meta-GGAs": [{"method": "LAK", "program": "VASP 6.6.1", "values": {"formation energy": -2.309}, "minus_measured": {"formation energy": -0.049}}, {"method": "MS2", "program": "VASP 6.6.1", "values": {"formation energy": -2.075}, "minus_measured": {"formation energy": 0.185}}, {"method": "revTPSS", "program": "VASP 6.6.1", "notes": ["In our tests this functional took one or more elements, which it isn't run on, to energies that seem too low by over 0.1 eV per atom. A compound could do the same."], "values": {"formation energy": -2.007}, "minus_measured": {"formation energy": 0.253}}, {"method": "r²SCAN", "program": "our DFT code", "values": {"formation energy": -2.225, "cohesive energy": 3.25}, "minus_measured": {"formation energy": 0.035, "cohesive energy": -0.06}, "vCPU_hours": 0.01, "longest_run": "Our DFT code, r²SCAN single point (2 atoms, 5×5×5 k-mesh, spin-polarised): 2 s on 4 vCPUs (Intel Xeon)"}, {"method": "r²SCAN", "program": "VASP 6.6.1", "values": {"formation energy": -2.22, "cohesive energy": 3.23}, "minus_measured": {"formation energy": 0.04, "cohesive energy": -0.08}}, {"method": "r²SCAN", "program": "ABINIT 10.8.3", "values": {"formation energy": -2.218}, "minus_measured": {"formation energy": 0.042}}, {"method": "r²SCAN+D3", "program": "our DFT code", "values": {"formation energy": -2.288}, "minus_measured": {"formation energy": -0.028}, "vCPU_hours": 0.023, "longest_run": "Our DFT code, r²SCAN+D3 relaxation (2 atoms, 8×8×8 k-mesh, 2 steps): 8 s on 4 vCPUs (Intel Xeon)"}, {"method": "r²SCAN+D4", "program": "our DFT code", "values": {"formation energy": -2.253}, "minus_measured": {"formation energy": 0.007}, "vCPU_hours": 0.033, "longest_run": "Our DFT code, r²SCAN+D4 single point (2 atoms, 5×5×5 k-mesh, spin-polarised): 12 s on 4 vCPUs (Intel Xeon)"}, {"method": "r²SCAN+rVV10", "program": "our DFT code", "values": {"formation energy": -2.277, "cohesive energy": 3.35}, "minus_measured": {"formation energy": -0.017, "cohesive energy": 0.04}, "vCPU_hours": 0.053, "longest_run": "Our DFT code, r²SCAN+rVV10 relaxation (2 atoms, 5×5×5 k-mesh, 5 steps): 28 s on 4 vCPUs (Intel Xeon)"}], "hybrid functionals": [{"method": "B3LYP", "program": "our DFT code", "values": {"formation energy": -2.163}, "minus_measured": {"formation energy": 0.097}, "vCPU_hours": 0.11, "longest_run": "Our DFT code, B3LYP relaxation (2 atoms, 4×4×4 k-mesh, 5 steps): 20 s on 16 vCPUs (Intel Xeon)"}, {"method": "HSE06", "program": "our DFT code", "values": {"formation energy": -2.074}, "minus_measured": {"formation energy": 0.186}, "vCPU_hours": 0.053, "longest_run": "Our DFT code, HSE06 relaxation (2 atoms, 4×4×4 k-mesh, 4 steps): 6 s on 16 vCPUs (Intel Xeon)"}, {"method": "HSE06", "program": "VASP 6.6.1", "values": {"formation energy": -2.065}, "minus_measured": {"formation energy": 0.195}}, {"method": "HSE06+D3", "program": "our DFT code", "values": {"formation energy": -2.239}, "minus_measured": {"formation energy": 0.021}, "vCPU_hours": 0.14, "longest_run": "Our DFT code, r²SCAN+rVV10 relaxation (2 atoms, 5×5×5 k-mesh, 5 steps): 28 s on 4 vCPUs (Intel Xeon)"}, {"method": "HSEsol", "program": "our DFT code", "values": {"formation energy": -2.089}, "minus_measured": {"formation energy": 0.171}, "vCPU_hours": 0.059, "longest_run": "Our DFT code, HSEsol relaxation (2 atoms, 4×4×4 k-mesh, 4 steps): 8 s on 16 vCPUs (Intel Xeon)"}, {"method": "PBE0", "program": "our DFT code", "values": {"formation energy": -2.089}, "minus_measured": {"formation energy": 0.171}, "vCPU_hours": 0.22, "longest_run": "Our DFT code, PBE0 relaxation (2 atoms, 4×4×4 k-mesh, 4 steps): 41 s on 16 vCPUs (Intel Xeon)"}, {"method": "r²SCAN0", "program": "our DFT code", "values": {"formation energy": -2.251}, "minus_measured": {"formation energy": 0.009}, "vCPU_hours": 0.081, "longest_run": "Our DFT code, r²SCAN0 relaxation (2 atoms, 4×4×4 k-mesh, 4 steps): 9 s on 16 vCPUs (Intel Xeon)"}, {"method": "r²SCANh", "program": "our DFT code", "values": {"formation energy": -2.236}, "minus_measured": {"formation energy": 0.024}, "vCPU_hours": 0.1, "longest_run": "Our DFT code, r²SCANh single point (2 atoms, 4×4×4 k-mesh): 14 s on 16 vCPUs (Intel Xeon)"}]}, "without_a_value": [{"methods": ["AM05 in VASP"], "why": "It ran, and gave no value of this that we count. Its report says: Elemental Cl couldn't be calculated in AM05, so there is no formation energy."}, {"methods": ["SCAN in VASP"], "why": "Our set-up doesn't run it."}, {"methods": ["r²SCAN-L in VASP"], "why": "Our set-up doesn't run it."}, {"methods": ["OFR2 in VASP"], "why": "Our set-up doesn't run it."}]}